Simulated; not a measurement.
{"formula": "CsBr", "space_group": "Pm-3m", "property": "thermal expansion", "units": {"linear thermal expansion": "10⁻⁶/K"}, "notes": ["The starting structure is a measured one from the Crystallography Open Database, with 2 atoms in the primitive cell.", "A method without structure_from relaxed the crystal itself. Its time sums all of its runs on this crystal, with any search of magnetic orders. A method with structure_from starts from that ground state, whose runs its time leaves out, and so does one with relaxed_again_from, which then relaxes the crystal by its own method. Runs on elements and free atoms, which many crystals share, are mostly left out too. Machines differ, so like runs' times can differ severalfold. K-points are counted before symmetry."], "notes_on_several_methods": [{"methods": "all", "note": "This first-order formula was chosen here over the full quasi-harmonic one because it matched measured expansions better, and this crystal may have been among those compared."}], "measured": [{"quantity": "linear thermal expansion", "value": 47.4, "conditions": "at room temperature", "source": "quoted by Li, Journal of Physical and Chemical Reference Data, 1976"}, {"quantity": "Grüneisen parameter", "value": 1.93, "conditions": "at 298 K", "source": "quoted by Belomestnykh et al., 2004"}], "calculated": {"learned potentials": [{"method": "PET-MAD, quasi-harmonic to first order, on a structure that the potential relaxed and DFT didn't, at 300 K", "program": "the learned potential PET-MAD", "relaxed_again_from": "r²SCAN+rVV10", "calculation": "quasi-harmonic phonons in a learned potential", "values": {"linear thermal expansion": 47.6, "Grüneisen parameter": 1.9}, "minus_measured": {"linear thermal expansion": 0.2, "Grüneisen parameter": -0.03}, "vCPU_hours": 0.039, "longest_run": "The learned potential PET-MAD, relaxation, and quasi-harmonic phonons in supercells (2-atom unit cell): 23 s on 4 vCPUs (AMD EPYC)"}, {"method": "PET-OMAD, quasi-harmonic to first order, on a structure that the potential relaxed and DFT didn't, at 300 K", "program": "the learned potential PET-OMAD", "relaxed_again_from": "r²SCAN+rVV10", "calculation": "quasi-harmonic phonons in a learned potential", "values": {"linear thermal expansion": 53.9, "Grüneisen parameter": 2.26}, "minus_measured": {"linear thermal expansion": 6.5, "Grüneisen parameter": 0.33}, "vCPU_hours": 0.034, "longest_run": "The learned potential PET-OMAD, relaxation, and quasi-harmonic phonons in supercells (2-atom unit cell): 20 s on 4 vCPUs (AMD EPYC)"}], "GGAs": [{"method": "PBEsol, quasi-harmonic to first order, at 300 K, on the crystal relaxed again in that", "program": "The DFT code; the learned potential PET-OMAD; the learned potential PET-MAD; the learned potential PET-OMat", "relaxed_again_from": "r²SCAN+rVV10", "calculation": "quasi-harmonic phonons", "notes": ["Learned potentials only chose its wavevectors and screened its stability."], "values": {"linear thermal expansion": 52.8, "Grüneisen parameter": 2.27}, "minus_measured": {"linear thermal expansion": 5.4, "Grüneisen parameter": 0.34}, "vCPU_hours": 0.14, "longest_run": "PBEsol single point (8 atoms, 48 k-points): 7 s on 4 vCPUs (Intel Xeon)"}], "meta-GGAs": [{"method": "r²SCAN+rVV10, quasi-harmonic to first order, at 300 K", "program": "The DFT code; the learned potential PET-OMAD; the learned potential PET-MAD; the learned potential PET-OMat", "structure_from": "r²SCAN+rVV10", "calculation": "quasi-harmonic phonons", "notes": ["Learned potentials only chose its wavevectors and screened its stability."], "values": {"linear thermal expansion": 39.5, "Grüneisen parameter": 1.98}, "minus_measured": {"linear thermal expansion": -7.9, "Grüneisen parameter": 0.05}, "vCPU_hours": 2.2, "longest_run": "r²SCAN+rVV10 single point (8 atoms, 36 k-points): 4.8 min on 4 vCPUs (Intel Xeon)"}]}, "without_a_value": [{"methods": ["quasi-harmonic phonons in a learned potential (potential: PET-OMat)"], "why": "It ran, and gave no value of this that we count. Its report says: The expansion isn't settled, since some modes change so steeply with strain that the approximation fails by 300 K, as it does near a soft mode or in a very anharmonic crystal."}]}